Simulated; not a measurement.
{"formula": "TiNi3", "space_group": "P6_3/mmc", "property": "formation and cohesive energy", "units": {"formation energy": "eV per atom", "cohesive energy": "eV per atom"}, "notes": ["A measured enthalpy of formation is usually for about 298 K, and from the elements in their standard states. It includes zero-point motion and the heat that the compound and its elements take up from 0 K, which a calculated formation energy leaves out.", "The measured volume is a single paper's, mostly at room temperature, and other papers' can differ from it by 1 or 2%.", "The starting structure is a measured one from the Crystallography Open Database, with 16 atoms in the primitive cell.", "A method without structure_from relaxed the crystal itself. Its time sums all of its runs on this crystal, with any search of magnetic orders. A method with structure_from starts from that ground state, whose runs its time leaves out, and so does one with relaxed_again_from, which then relaxes the crystal by its own method. Runs on elements and free atoms, which many crystals share, are mostly left out too. Machines differ, so like runs' times can differ severalfold. K-points are counted before symmetry."], "notes_on_several_methods": [{"methods": ["B3LYP", "HSE06", "HSE06+D3", "HSEsol", "PBE0", "r²SCAN0", "r²SCANh"], "note": "Elemental Ni's magnetic order and energy are in doubt, since its d orbitals have several states. In our tests in HSE06, a ferromagnet of lower symmetry lay 0.05 eV per atom below the cubic one that was compared."}], "measured": [{"quantity": "enthalpy of formation", "value": -0.437, "conditions": "by direct synthesis calorimetry, taken here to be of the form with space group P6_3/mmc", "source": "Guo and Kleppa, Journal of Alloys and Compounds, 1998"}, {"quantity": "cohesive energy", "value": 5.01, "conditions": "as an enthalpy, which we made from the first enthalpy of formation above and the elements' measured enthalpies of atomisation at 298 K", "source": "for the elements, Cox et al., CODATA Key Values for Thermodynamics, 1989; McBride et al., NASA Glenn Coefficients for Calculating Thermodynamic Properties of Individual Species, 2002", "remark": "Vibrations, and the free atoms' spin–orbit coupling, usually put such a value below the cohesive energy that is calculated without them, most of all with light or with heavy elements."}], "calculated": {"learned potentials": [{"method": "MACE-MPA-0 (a learned potential that was trained on PBE), at its own relaxed structure and not DFT's", "program": "UPET 0.3.1; MACE 0.3.16; ASE 3.30", "values": {"formation energy": -0.468}, "minus_measured": {"formation energy": -0.031}, "vCPU_hours": 0.48, "longest_run": "The learned potentials MACE-MPA-0, PET-MAD, PET-OMat and PET-OMATPES, relaxation in each (29 atoms): 52 s on 4 vCPUs (Intel Xeon)", "time_is_shared_with": ["PET-OMATPES", "PET-OMat"]}, {"method": "PET-OMat (a learned potential that was trained on PBE), at its own relaxed structure and not DFT's", "program": "UPET 0.3.1; MACE 0.3.16; ASE 3.30", "values": {"formation energy": -0.476}, "minus_measured": {"formation energy": -0.039}, "vCPU_hours": 0.48, "longest_run": "The learned potentials MACE-MPA-0, PET-MAD, PET-OMat and PET-OMATPES, relaxation in each (29 atoms): 52 s on 4 vCPUs (Intel Xeon)", "time_is_shared_with": ["PET-OMATPES", "MACE-MPA-0"]}, {"method": "PET-OMATPES (a learned potential that was trained on r²SCAN), at its own relaxed structure and not DFT's", "program": "UPET 0.3.1; MACE 0.3.16; ASE 3.30", "values": {"formation energy": -0.464}, "minus_measured": {"formation energy": -0.027}, "vCPU_hours": 0.48, "longest_run": "The learned potentials MACE-MPA-0, PET-MAD, PET-OMat and PET-OMATPES, relaxation in each (29 atoms): 52 s on 4 vCPUs (Intel Xeon)", "time_is_shared_with": ["PET-OMat", "MACE-MPA-0"]}], "the local density approximation": [{"method": "LDA", "program": "our DFT code", "notes": ["Its PAW files were made for PBE, and in tests two programs' LDA formation energies typically differed by 0.01 eV per atom, and by 0.02 in oxides."], "values": {"formation energy": -0.541}, "minus_measured": {"formation energy": -0.104}, "volume_above_measured_percent": -6.6, "vCPU_hours": 0.3, "longest_run": "Our DFT code, LDA single point (16 atoms, 600 k-points): 22 s on 4 vCPUs (Intel Xeon)"}], "GGAs": [{"method": "AM05", "program": "VASP 6.6.1", "values": {"formation energy": -0.509}, "minus_measured": {"formation energy": -0.072}, "volume_above_measured_percent": -3.6}, {"method": "BLYP", "program": "our DFT code", "values": {"formation energy": -0.491}, "minus_measured": {"formation energy": -0.054}, "volume_above_measured_percent": 5.0, "vCPU_hours": 0.31, "longest_run": "Our DFT code, BLYP single point (16 atoms, 600 k-points): 29 s on 4 vCPUs (Intel Xeon)"}, {"method": "PBE", "program": "VASP 6.6.1", "values": {"formation energy": -0.491}, "minus_measured": {"formation energy": -0.054}, "volume_above_measured_percent": 0.8}, {"method": "PBE", "program": "our DFT code", "values": {"formation energy": -0.489}, "minus_measured": {"formation energy": -0.052}, "volume_above_measured_percent": 0.8, "vCPU_hours": 0.3, "longest_run": "Our DFT code, PBE single point (16 atoms, 600 k-points): 26 s on 4 vCPUs (Intel Xeon)"}, {"method": "PBEsol", "program": "our DFT code", "values": {"formation energy": -0.513}, "minus_measured": {"formation energy": -0.076}, "volume_above_measured_percent": -3.5, "vCPU_hours": 0.3, "longest_run": "Our DFT code, PBEsol single point (16 atoms, 600 k-points): 23 s on 4 vCPUs (Intel Xeon)"}, {"method": "PBEsol", "program": "VASP 6.6.1", "values": {"formation energy": -0.514}, "minus_measured": {"formation energy": -0.077}, "volume_above_measured_percent": -3.4}, {"method": "revPBE", "program": "our DFT code", "values": {"formation energy": -0.474}, "minus_measured": {"formation energy": -0.037}, "volume_above_measured_percent": 2.7, "vCPU_hours": 0.27, "longest_run": "Our DFT code, revPBE single point (16 atoms, 600 k-points): 29 s on 4 vCPUs (Intel Xeon)"}, {"method": "RPBE", "program": "our DFT code", "values": {"formation energy": -0.468}, "minus_measured": {"formation energy": -0.031}, "volume_above_measured_percent": 3.5, "vCPU_hours": 0.33, "longest_run": "Our DFT code, RPBE single point (16 atoms, 600 k-points): 29 s on 4 vCPUs (Intel Xeon)"}], "GGAs with dispersion forces": [{"method": "BEEF-vdW", "program": "VASP 6.6.1", "values": {"formation energy": -0.472}, "minus_measured": {"formation energy": -0.035}, "volume_above_measured_percent": 2.2}, {"method": "optB86b-vdW", "program": "VASP 6.6.1", "values": {"formation energy": -0.51}, "minus_measured": {"formation energy": -0.073}, "volume_above_measured_percent": -1.6}, {"method": "optB88-vdW", "program": "VASP 6.6.1", "values": {"formation energy": -0.513}, "minus_measured": {"formation energy": -0.076}, "volume_above_measured_percent": 0.0}, {"method": "PBE+D3", "program": "our DFT code", "values": {"formation energy": -0.517}, "minus_measured": {"formation energy": -0.08}, "volume_above_measured_percent": -3.0, "vCPU_hours": 0.34, "longest_run": "Our DFT code, PBE+D3 single point (16 atoms, 600 k-points): 27 s on 4 vCPUs (Intel Xeon)"}, {"method": "rev-vdW-DF2", "program": "VASP 6.6.1", "values": {"formation energy": -0.512}, "minus_measured": {"formation energy": -0.075}, "volume_above_measured_percent": -1.2}, {"method": "revPBE+D3", "program": "our DFT code", "values": {"formation energy": -0.529}, "minus_measured": {"formation energy": -0.092}, "volume_above_measured_percent": -4.6, "vCPU_hours": 0.3, "longest_run": "Our DFT code, revPBE+D3 single point (16 atoms, 600 k-points): 28 s on 4 vCPUs (Intel Xeon)"}, {"method": "rVV10", "program": "VASP 6.6.1", "values": {"formation energy": -0.489}, "minus_measured": {"formation energy": -0.052}, "volume_above_measured_percent": 2.1}, {"method": "vdW-DF-cx", "program": "VASP 6.6.1", "values": {"formation energy": -0.515}, "minus_measured": {"formation energy": -0.078}, "volume_above_measured_percent": -3.0}, {"method": "vdW-DF2", "program": "VASP 6.6.1", "values": {"formation energy": -0.478}, "minus_measured": {"formation energy": -0.041}, "volume_above_measured_percent": 7.8}, {"method": "vdW-DF3-opt2", "program": "VASP 6.6.1", "values": {"formation energy": -0.515}, "minus_measured": {"formation energy": -0.078}, "volume_above_measured_percent": -1.7}, {"method": "BEEF-vdW, with its ensemble's spread", "program": "VASP 6.6.1", "relaxed_again_from": "r²SCAN", "uncertainty_of_the_calculation": {"formation energy": 0.04}, "values": {"formation energy": -0.472}, "minus_measured": {"formation energy": -0.035}}], "meta-GGAs": [{"method": "LAK", "program": "VASP 6.6.1", "values": {"formation energy": -0.344}, "minus_measured": {"formation energy": 0.093}, "volume_above_measured_percent": 2.3, "notes_on_the_results": {"notes": ["Its formation energy is from ω-Ti (space group P6/mmm, ferrimagnetic in LAK, unlike the real metal; LAK puts this form 16 meV per atom lower than hcp Ti) and ferromagnetic fcc Ni (space group Fm-3m)."]}}, {"method": "MS2", "program": "VASP 6.6.1", "values": {"formation energy": -0.454}, "minus_measured": {"formation energy": -0.017}, "volume_above_measured_percent": -3.1}, {"method": "OFR2", "program": "VASP 6.6.1", "notes": ["In our tests this functional took one or more elements, which it isn't run on, to energies that seem too low by over 0.1 eV per atom. A compound could do the same."], "values": {"formation energy": -0.5}, "minus_measured": {"formation energy": -0.063}, "volume_above_measured_percent": -3.3}, {"method": "revTPSS", "program": "VASP 6.6.1", "notes": ["In our tests this functional took one or more elements, which it isn't run on, to energies that seem too low by over 0.1 eV per atom. A compound could do the same."], "values": {"formation energy": -0.492}, "minus_measured": {"formation energy": -0.055}, "volume_above_measured_percent": -3.5}, {"method": "r²SCAN", "program": "our DFT code", "notes": ["Its formation energy is from ω-Ti (space group P6/mmm, lower in r²SCAN than its usual form) and ferromagnetic fcc Ni (space group Fm-3m)."], "values": {"formation energy": -0.465, "cohesive energy": 5.13}, "minus_measured": {"formation energy": -0.028, "cohesive energy": 0.12}, "volume_above_measured_percent": -2.5, "vCPU_hours": 0.3, "longest_run": "Our DFT code, r²SCAN single point (16 atoms, 600 k-points): 25 s on 4 vCPUs (Intel Xeon)"}, {"method": "r²SCAN", "program": "VASP 6.6.1", "notes": ["Its formation energy is from ω-Ti (space group P6/mmm, lower in r²SCAN than its usual form) and ferromagnetic fcc Ni (space group Fm-3m)."], "values": {"formation energy": -0.466, "cohesive energy": 5.11}, "minus_measured": {"formation energy": -0.029, "cohesive energy": 0.1}, "volume_above_measured_percent": -2.6}, {"method": "r²SCAN", "program": "ABINIT 10.8.3", "notes": ["Its formation energy is from ω-Ti (space group P6/mmm, lower in r²SCAN than its usual form) and ferromagnetic fcc Ni (space group Fm-3m)."], "values": {"formation energy": -0.462}, "minus_measured": {"formation energy": -0.025}, "volume_above_measured_percent": -1.8}, {"method": "r²SCAN+D3", "program": "our DFT code", "values": {"formation energy": -0.48}, "minus_measured": {"formation energy": -0.043}, "volume_above_measured_percent": -4.1, "vCPU_hours": 0.39, "longest_run": "Our DFT code, r²SCAN+D3 single point with band energies (16 atoms, 320 k-points, bands at 328 k-points): 33 s on 16 vCPUs (Intel Xeon)"}, {"method": "r²SCAN+D4", "program": "our DFT code", "values": {"formation energy": -0.464}, "minus_measured": {"formation energy": -0.027}, "volume_above_measured_percent": -3.2, "vCPU_hours": 0.35, "longest_run": "Our DFT code, r²SCAN+D4 single point (16 atoms, 600 k-points): 29 s on 4 vCPUs (Intel Xeon)"}, {"method": "r²SCAN+rVV10", "program": "our DFT code", "values": {"formation energy": -0.47, "cohesive energy": 5.38}, "minus_measured": {"formation energy": -0.033, "cohesive energy": 0.37}, "volume_above_measured_percent": -3.4, "vCPU_hours": 0.4, "longest_run": "Our DFT code, r²SCAN+rVV10 single point (16 atoms, 75 k-points, spin-polarised): 22 s on 4 vCPUs (Intel Xeon)", "notes_on_the_results": {"notes": ["Its formation energy is from ω-Ti (space group P6/mmm, lower in r²SCAN+rVV10 than its usual form) and ferromagnetic fcc Ni (space group Fm-3m)."]}}, {"method": "r²SCAN-L", "program": "VASP 6.6.1", "notes": ["In our tests this functional took one or more elements, which it isn't run on, to energies that seem too low by over 0.1 eV per atom. A compound could do the same."], "values": {"formation energy": -0.462}, "minus_measured": {"formation energy": -0.025}, "volume_above_measured_percent": -0.8}], "hybrid functionals": [{"method": "B3LYP", "program": "our DFT code", "values": {}, "minus_measured": {}, "volume_above_measured_percent": 0.7, "vCPU_hours": 4.6, "longest_run": "Our DFT code, B3LYP relaxation (16 atoms, 75 k-points, 5 steps): 4.4 min on 16 vCPUs (AMD EPYC)"}, {"method": "HSE06", "program": "our DFT code", "values": {"formation energy": -0.408}, "minus_measured": {"formation energy": 0.029}, "volume_above_measured_percent": -3.0, "vCPU_hours": 3.1, "longest_run": "Our DFT code, HSE06 relaxation (16 atoms, 75 k-points, 4 steps): 3.4 min on 16 vCPUs (AMD EPYC)", "notes_on_the_results": {"notes": ["Its formation energy is from ω-Ti (space group P6/mmm, ferrimagnetic in the lowest state that our search found in HSE06, unlike the real metal; HSE06 puts this form 38 meV per atom lower than hcp Ti) and fcc Ni (space group Fm-3m, antiferromagnetic in the lowest state that our search found in HSE06, unlike the real metal)."]}}, {"method": "HSE06+D3", "program": "our DFT code", "values": {"formation energy": -0.48}, "minus_measured": {"formation energy": -0.043}, "volume_above_measured_percent": -7.4, "vCPU_hours": 3.5, "longest_run": "Our DFT code, HSE06+D3 relaxation (16 atoms, 75 k-points, 6 steps): 5.3 min on 16 vCPUs (Intel Xeon)", "notes_on_the_results": {"notes": ["Its formation energy is from ω-Ti (space group P6/mmm, ferrimagnetic in the lowest state that our search found in HSE06+D3, unlike the real metal; HSE06+D3 puts this form 37 meV per atom lower than hcp Ti) and ferromagnetic fcc Ni (space group Fm-3m)."]}}, {"method": "HSEsol", "program": "our DFT code", "values": {"formation energy": -0.468}, "minus_measured": {"formation energy": -0.031}, "volume_above_measured_percent": -5.8, "vCPU_hours": 2.7, "longest_run": "Our DFT code, HSEsol relaxation (16 atoms, 75 k-points, 5 steps): 2.9 min on 16 vCPUs (AMD EPYC)", "notes_on_the_results": {"notes": ["Its formation energy is from ω-Ti (space group P6/mmm, ferrimagnetic in the lowest state that our search found in HSEsol, unlike the real metal; HSEsol puts this form 27 meV per atom lower than hcp Ti) and ferromagnetic fcc Ni (space group Fm-3m)."]}}, {"method": "PBE0", "program": "our DFT code", "values": {}, "minus_measured": {}, "volume_above_measured_percent": -3.1, "vCPU_hours": 6.4, "longest_run": "Our DFT code, PBE0 relaxation (16 atoms, 75 k-points, 4 steps): 12 min on 16 vCPUs (Intel Xeon)", "notes_on_the_results": {"notes": ["Its formation energy is from ω-Ti (space group P6/mmm; PBE0 puts this form 12 meV per atom lower than hcp Ti) and fcc Ni (space group Fm-3m, antiferromagnetic in the lowest state that our search found in PBE0, unlike the real metal)."]}}, {"method": "r²SCAN0", "program": "our DFT code", "values": {}, "minus_measured": {}, "volume_above_measured_percent": -5.0, "vCPU_hours": 7.6, "longest_run": "Our DFT code, r²SCAN0 single point (16 atoms, 75 k-points, spin-polarised): 6.6 min on 32 vCPUs (Intel Xeon)", "notes_on_the_results": {"notes": ["Its formation energy is from ω-Ti (space group P6/mmm; r²SCAN0 puts this form 25 meV per atom lower than hcp Ti) and fcc Ni (space group Fm-3m, antiferromagnetic in the lowest state that our search found in r²SCAN0, unlike the real metal)."]}}, {"method": "r²SCANh", "program": "our DFT code", "values": {}, "minus_measured": {}, "volume_above_measured_percent": -3.6, "vCPU_hours": 5.3, "longest_run": "Our DFT code, r²SCANh single point (16 atoms, 75 k-points, spin-polarised): 4.0 min on 32 vCPUs (Intel Xeon)"}], "the RPA": [{"method": "RPA", "program": "VASP 6.6.1", "structure_from": "r²SCAN", "qualified_as": {"formation energy": "from hcp Ti"}, "uncertainty_of_the_calculation": {"formation energy": 0.05, "cohesive energy": 0.48}, "notes": ["The RPA's orbitals, r²SCAN's and not PBEsol's, were chosen here partly because they matched measured energies and volumes slightly better, in tests that may have included this crystal."], "values": {"formation energy": -0.43, "cohesive energy": 4.77}, "minus_measured": {"formation energy": 0.01, "cohesive energy": -0.24}}]}, "without_a_value": [{"methods": ["PBE+U in our DFT code"], "why": "Our set-up doesn't run it: PBE+U's Hubbard U and elements' energies were fitted to oxides, and don't hold in an alloy."}, {"methods": ["SCAN in VASP"], "why": "Our set-up doesn't run it."}, {"methods": ["AFQMC on cohesion, on r²SCAN in our DFT code"], "why": "Our set-up doesn't run it: This set-up of AFQMC has no energy for a free atom of Ni."}, {"methods": ["diffusion Monte Carlo on cohesion, on r²SCAN in our DFT code"], "why": "Our set-up doesn't run it: As it's set up here, diffusion Monte Carlo takes only an insulator without moments, and this crystal isn't one."}]}